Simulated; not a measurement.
{"formula": "NbMn2", "space_group": "P6_3/mmc", "property": "formation and cohesive energy", "units": {"formation energy": "eV per atom", "cohesive energy": "eV per atom"}, "notes": ["A measured enthalpy of formation is usually for about 298 K, and from the elements in their standard states. It includes zero-point motion and the heat that the compound and its elements take up from 0 K, which a calculated formation energy leaves out.", "The starting structure is a calculated one from the Materials Project, with 12 atoms in the primitive cell.", "Each ground state has the lowest of a few collinear magnetic orders, which needn't be the real crystal's.", "A method without structure_from relaxed the crystal itself. Its time sums all of its runs on this crystal, with any search of magnetic orders. A method with structure_from starts from that ground state, whose runs its time leaves out, and so does one with relaxed_again_from, which then relaxes the crystal by its own method. Runs on elements and free atoms, which many crystals share, are mostly left out too. Machines differ, so like runs' times can differ severalfold. K-points are counted before symmetry."], "measured": [{"quantity": "enthalpy of formation", "value": -0.156, "conditions": "at 298 K, by drop calorimetry, taken here to be of the form with space group P6_3/mmc", "source": "quoted by Yan et al., Journal of Alloys and Compounds, 2021"}, {"quantity": "cohesive energy", "value": 4.61, "conditions": "as an enthalpy, which we made from the first enthalpy of formation above and the elements' measured enthalpies of atomisation at 298 K", "source": "for the elements, McBride et al., NASA Glenn Coefficients for Calculating Thermodynamic Properties of Individual Species, 2002", "remark": "Vibrations, and the free atoms' spin–orbit coupling, usually put such a value below the cohesive energy that is calculated without them, most of all with light or with heavy elements."}], "calculated": {"learned potentials": [{"method": "MACE-MPA-0 (a learned potential that was trained on PBE), at its own relaxed structure and not DFT's", "program": "UPET 0.3.1; MACE 0.3.16; ASE 3.30", "values": {"formation energy": -0.163}, "minus_measured": {"formation energy": -0.007}, "vCPU_hours": 0.45, "longest_run": "The learned potentials MACE-MPA-0, PET-MAD, PET-OMat and PET-OMATPES, relaxation in each (39 atoms): 68 s on 4 vCPUs (AMD EPYC)", "time_is_shared_with": ["PET-OMATPES", "PET-OMat"]}, {"method": "PET-OMat (a learned potential that was trained on PBE), at its own relaxed structure and not DFT's", "program": "UPET 0.3.1; MACE 0.3.16; ASE 3.30", "values": {"formation energy": -0.141}, "minus_measured": {"formation energy": 0.015}, "vCPU_hours": 0.45, "longest_run": "The learned potentials MACE-MPA-0, PET-MAD, PET-OMat and PET-OMATPES, relaxation in each (39 atoms): 68 s on 4 vCPUs (AMD EPYC)", "time_is_shared_with": ["PET-OMATPES", "MACE-MPA-0"]}, {"method": "PET-OMATPES (a learned potential that was trained on r²SCAN), at its own relaxed structure and not DFT's", "program": "UPET 0.3.1; MACE 0.3.16; ASE 3.30", "notes": ["In our tests against r²SCAN, PET-OMATPES's formation energies were typically 0.05 eV too low for each Mn (with a scatter of 0.07)."], "values": {"formation energy": -0.074}, "minus_measured": {"formation energy": 0.082}, "vCPU_hours": 0.45, "longest_run": "The learned potentials MACE-MPA-0, PET-MAD, PET-OMat and PET-OMATPES, relaxation in each (39 atoms): 68 s on 4 vCPUs (AMD EPYC)", "time_is_shared_with": ["PET-OMat", "MACE-MPA-0"]}], "the local density approximation": [{"method": "LDA", "program": "our DFT code", "notes": ["Its PAW files were made for PBE, and in tests two programs' LDA formation energies typically differed by 0.01 eV per atom, and by 0.02 in oxides."], "values": {"formation energy": -0.14}, "minus_measured": {"formation energy": 0.016}, "magnetic_order": "none", "vCPU_hours": 3.6, "longest_run": "Our DFT code, LDA single point (12 atoms, 245 k-points, spin-polarised, light settings): 6.2 min on 16 vCPUs (Intel Xeon)"}], "GGAs": [{"method": "AM05", "program": "VASP 6.6.1", "values": {"formation energy": -0.207}, "minus_measured": {"formation energy": -0.051}, "magnetic_order": "none, undecided", "notes_on_the_results": {"notes": ["Its formation energy is from bcc Nb (space group Im-3m) and fcc Mn (space group Fm-3m, not its usual form)."]}}, {"method": "BLYP", "program": "our DFT code", "values": {"formation energy": -0.123}, "minus_measured": {"formation energy": 0.033}, "magnetic_order": "antiferromagnetic", "vCPU_hours": 13, "longest_run": "Our DFT code, BLYP single point (12 atoms, 245 k-points, spin-polarised, light settings): 9.8 min on 16 vCPUs (Intel Xeon)"}, {"method": "PBE", "program": "VASP 6.6.1", "values": {"formation energy": -0.146}, "minus_measured": {"formation energy": 0.01}, "magnetic_order": "antiferromagnetic"}, {"method": "PBE", "program": "our DFT code", "values": {"formation energy": -0.146}, "minus_measured": {"formation energy": 0.01}, "magnetic_order": "antiferromagnetic", "vCPU_hours": 12, "longest_run": "Our DFT code, PBE single point (12 atoms, 320 k-points, spin-polarised, light settings): 3.2 min on 16 vCPUs (AMD EPYC)"}, {"method": "PBEsol", "program": "our DFT code", "values": {"formation energy": -0.145}, "minus_measured": {"formation energy": 0.011}, "magnetic_order": "antiferromagnetic, undecided", "vCPU_hours": 5.2, "longest_run": "Our DFT code, PBEsol relaxation (24 atoms, 378 k-points, spin-polarised, 7 steps): 4.0 min on 16 vCPUs (Intel Xeon)"}, {"method": "PBEsol", "program": "VASP 6.6.1", "values": {"formation energy": -0.146}, "minus_measured": {"formation energy": 0.01}, "magnetic_order": "none, undecided"}, {"method": "revPBE", "program": "our DFT code", "values": {"formation energy": -0.146}, "minus_measured": {"formation energy": 0.01}, "magnetic_order": "antiferromagnetic", "vCPU_hours": 16, "longest_run": "Our DFT code, revPBE single point (12 atoms, 320 k-points, spin-polarised, light settings): 22 min on 4 vCPUs (Intel Xeon)"}, {"method": "RPBE", "program": "our DFT code", "values": {"formation energy": -0.146}, "minus_measured": {"formation energy": 0.01}, "magnetic_order": "antiferromagnetic", "vCPU_hours": 12, "longest_run": "Our DFT code, RPBE single point (12 atoms, 320 k-points, spin-polarised, light settings): 6.2 min on 4 vCPUs (Intel Xeon)"}], "GGAs with dispersion forces": [{"method": "BEEF-vdW", "program": "VASP 6.6.1", "values": {"formation energy": -0.15}, "minus_measured": {"formation energy": 0.006}, "magnetic_order": "antiferromagnetic"}, {"method": "optB86b-vdW", "program": "VASP 6.6.1", "values": {"formation energy": -0.19}, "minus_measured": {"formation energy": -0.034}, "magnetic_order": "antiferromagnetic, undecided"}, {"method": "optB88-vdW", "program": "VASP 6.6.1", "values": {"formation energy": -0.176}, "minus_measured": {"formation energy": -0.02}, "magnetic_order": "antiferromagnetic"}, {"method": "PBE+D3", "program": "our DFT code", "values": {"formation energy": -0.191}, "minus_measured": {"formation energy": -0.035}, "magnetic_order": "antiferromagnetic", "vCPU_hours": 4.7, "longest_run": "Our DFT code, PBE+D3 single point (12 atoms, 245 k-points, spin-polarised, light settings): 3.3 min on 16 vCPUs (AMD EPYC)"}, {"method": "rev-vdW-DF2", "program": "VASP 6.6.1", "values": {"formation energy": -0.192}, "minus_measured": {"formation energy": -0.036}, "magnetic_order": "antiferromagnetic, undecided"}, {"method": "revPBE+D3", "program": "our DFT code", "values": {"formation energy": -0.186}, "minus_measured": {"formation energy": -0.03}, "magnetic_order": "antiferromagnetic", "vCPU_hours": 4.8, "longest_run": "Our DFT code, revPBE+D3 single point (12 atoms, 320 k-points, spin-polarised, light settings): 1.9 min on 4 vCPUs (Intel Xeon)"}, {"method": "rVV10", "program": "VASP 6.6.1", "values": {"formation energy": -0.196}, "minus_measured": {"formation energy": -0.04}, "magnetic_order": "antiferromagnetic"}, {"method": "vdW-DF-cx", "program": "VASP 6.6.1", "values": {"formation energy": -0.196}, "minus_measured": {"formation energy": -0.04}, "magnetic_order": "antiferromagnetic, undecided", "notes_on_the_results": {"notes": ["Its formation energy is from bcc Nb (space group Im-3m) and antiferromagnetic fcc Mn (space group Fm-3m, not its usual form)."]}}, {"method": "vdW-DF2", "program": "VASP 6.6.1", "values": {"formation energy": -0.162}, "minus_measured": {"formation energy": -0.006}, "magnetic_order": "antiferromagnetic"}, {"method": "vdW-DF3-opt2", "program": "VASP 6.6.1", "values": {"formation energy": -0.194}, "minus_measured": {"formation energy": -0.038}, "magnetic_order": "antiferromagnetic, undecided", "notes_on_the_results": {"notes": ["Its formation energy is from bcc Nb (space group Im-3m) and antiferromagnetic fcc Mn (space group Fm-3m, not its usual form)."]}}, {"method": "BEEF-vdW, with its ensemble's spread", "program": "VASP 6.6.1", "relaxed_again_from": "r²SCAN", "magnetic_order_of_its_ground_state": "antiferromagnetic", "uncertainty_of_the_calculation": {"formation energy": 0.03}, "values": {"formation energy": -0.15}, "minus_measured": {"formation energy": 0.006}}], "meta-GGAs": [{"method": "LAK", "program": "VASP 6.6.1", "values": {"formation energy": -0.009}, "minus_measured": {"formation energy": 0.147}, "magnetic_order": "antiferromagnetic"}, {"method": "MS2", "program": "VASP 6.6.1", "notes": ["In our tests on magnetic metals, MS2's runs in VASP on one structure settled in states up to 0.17 eV per atom apart."], "values": {"formation energy": -0.107}, "minus_measured": {"formation energy": 0.049}, "magnetic_order": "ferrimagnetic", "notes_on_the_results": {"notes": ["Its formation energy is from bcc Nb (space group Im-3m) and antiferromagnetic distorted δ-Mn (space group I4/mmm, not its usual form)."]}}, {"method": "r²SCAN", "program": "our DFT code", "values": {"formation energy": -0.055, "cohesive energy": 4.35}, "minus_measured": {"formation energy": 0.101, "cohesive energy": -0.26}, "magnetic_order": "antiferromagnetic", "vCPU_hours": 7.1, "longest_run": "Our DFT code, r²SCAN relaxation (12 atoms, 320 k-points, spin-polarised, 12 steps): 9.3 min on 16 vCPUs (AMD EPYC)", "notes_on_the_results": {"notes": ["Its formation energy is from bcc Nb (space group Im-3m) and antiferromagnetic δ-Mn (space group Im-3m, lower in r²SCAN than its usual form)."]}}, {"method": "r²SCAN", "program": "VASP 6.6.1", "values": {"formation energy": -0.051, "cohesive energy": 4.34}, "minus_measured": {"formation energy": 0.105, "cohesive energy": -0.27}, "magnetic_order": "antiferromagnetic", "notes_on_the_results": {"notes": ["Its formation energy is from bcc Nb (space group Im-3m) and antiferromagnetic δ-Mn (space group Im-3m, lower in r²SCAN than its usual form)."]}}, {"method": "r²SCAN+D3", "program": "our DFT code", "values": {"formation energy": -0.063}, "minus_measured": {"formation energy": 0.093}, "magnetic_order": "antiferromagnetic", "vCPU_hours": 7.6, "longest_run": "Our DFT code, r²SCAN+D3 relaxation (12 atoms, 320 k-points, spin-polarised, 11 steps): 7.6 min on 16 vCPUs (Intel Xeon)"}, {"method": "r²SCAN+D4", "program": "our DFT code", "values": {"formation energy": -0.061}, "minus_measured": {"formation energy": 0.095}, "magnetic_order": "antiferromagnetic", "vCPU_hours": 6.8, "longest_run": "Our DFT code, r²SCAN+D4 relaxation (12 atoms, 320 k-points, spin-polarised, 11 steps): 7.9 min on 16 vCPUs (AMD EPYC)"}, {"method": "r²SCAN+rVV10", "program": "our DFT code", "values": {"formation energy": -0.07, "cohesive energy": 4.63}, "minus_measured": {"formation energy": 0.086, "cohesive energy": 0.02}, "magnetic_order": "antiferromagnetic", "vCPU_hours": 7.7, "longest_run": "Our DFT code, r²SCAN+rVV10 relaxation (12 atoms, 320 k-points, spin-polarised, 11 steps): 8.3 min on 16 vCPUs (Intel Xeon)", "notes_on_the_results": {"notes": ["Its formation energy is from bcc Nb (space group Im-3m) and antiferromagnetic δ-Mn (space group Im-3m, lower in r²SCAN+rVV10 than its usual form)."]}}, {"method": "SCAN", "program": "VASP 6.6.1", "values": {"formation energy": -0.048}, "minus_measured": {"formation energy": 0.108}, "magnetic_order": "antiferromagnetic"}], "hybrid functionals": [{"method": "B3LYP", "program": "our DFT code", "values": {"formation energy": 0.091}, "minus_measured": {"formation energy": 0.247}, "magnetic_order": "ferrimagnetic", "vCPU_hours": 58, "longest_run": "Our DFT code, B3LYP relaxation (24 atoms, 54 k-points, spin-polarised, 7 steps): 60 min on 32 vCPUs (AMD EPYC)", "notes_on_the_results": {"notes": ["Its relaxed structure has space group Cmcm, to within 0.1 Å."]}}, {"method": "HSE06", "program": "our DFT code", "values": {"formation energy": 0.159}, "minus_measured": {"formation energy": 0.315}, "magnetic_order": "antiferromagnetic", "vCPU_hours": 34, "longest_run": "Our DFT code, HSE06 relaxation (24 atoms, 54 k-points, spin-polarised, 7 steps): 35 min on 32 vCPUs (AMD EPYC)"}, {"method": "HSEsol", "program": "our DFT code", "values": {"formation energy": 0.13}, "minus_measured": {"formation energy": 0.286}, "magnetic_order": "antiferromagnetic", "vCPU_hours": 27, "longest_run": "Our DFT code, HSEsol relaxation (24 atoms, 54 k-points, spin-polarised, 6 steps): 24 min on 32 vCPUs (AMD EPYC)"}, {"method": "PBE0", "program": "our DFT code", "values": {"formation energy": 0.131}, "minus_measured": {"formation energy": 0.287}, "magnetic_order": "antiferromagnetic", "vCPU_hours": 59, "longest_run": "Our DFT code, PBE0 relaxation (24 atoms, 54 k-points, spin-polarised, 9 steps): 69 min on 32 vCPUs (AMD EPYC)"}, {"method": "r²SCAN0", "program": "our DFT code", "values": {"formation energy": 0.15}, "minus_measured": {"formation energy": 0.306}, "magnetic_order": "antiferromagnetic", "vCPU_hours": 89, "longest_run": "Our DFT code, r²SCAN0 relaxation (24 atoms, 54 k-points, spin-polarised, 7 steps): 80 min on 32 vCPUs (AMD EPYC)"}, {"method": "r²SCANh", "program": "our DFT code", "values": {"formation energy": 0.07}, "minus_measured": {"formation energy": 0.226}, "magnetic_order": "antiferromagnetic", "vCPU_hours": 33, "longest_run": "Our DFT code, r²SCANh relaxation (24 atoms, 54 k-points, spin-polarised, 6 steps): 28 min on 32 vCPUs (AMD EPYC)"}]}, "without_a_value": [{"methods": ["r²SCAN in ABINIT", "OFR2 in VASP"], "why": "It gave no result. The electrons did not reach self-consistency."}, {"methods": ["PBE+U in our DFT code"], "why": "Our set-up doesn't run it: PBE+U's Hubbard U and elements' energies were fitted to oxides, and don't hold in an alloy."}, {"methods": ["revTPSS in VASP"], "why": "It gave no result. It was stopped before it finished."}, {"methods": ["r²SCAN-L in VASP"], "why": "Our set-up doesn't run it."}, {"methods": ["AFQMC on cohesion, on r²SCAN in our DFT code"], "why": "Our set-up doesn't run it: As it's set up here, AFQMC walks closed shells at one k-point, so it takes only an insulator without moments, and this crystal isn't one."}, {"methods": ["diffusion Monte Carlo on cohesion, on r²SCAN in our DFT code"], "why": "Our set-up doesn't run it: As it's set up here, diffusion Monte Carlo takes only an insulator without moments, and this crystal isn't one."}, {"methods": ["the RPA on formation and cohesion, on r²SCAN in our DFT code"], "why": "Our set-up doesn't run it: For the magnetic cell of this crystal, with 24 atoms in 352 Å³, one of the RPA's runs could outlast the 20 hours on 32 vCPUs that a run is given here. The time also goes by a cell's electrons and its symmetry, and is longer for a metal, a magnet or a narrow gap, which take a finer k-mesh here. That goes by its ground state in r²SCAN, and not by the real crystal."}], "notes_on_the_results": {"notes_on_several_methods": [{"methods": ["BLYP", "PBE", "PBEsol", "revPBE", "RPBE", "BEEF-vdW"], "note": "Its formation energy is from bcc Nb (space group Im-3m) and α-Mn (space group I-43m, taken as ferrimagnetic, unlike the real metal)."}, {"methods": ["optB86b-vdW", "optB88-vdW", "PBE+D3", "rev-vdW-DF2", "revPBE+D3", "rVV10", "vdW-DF2"], "note": "Its formation energy is from bcc Nb (space group Im-3m) and antiferromagnetic γ-Mn (space group I4/mmm, not its usual form)."}, {"methods": ["LAK", "HSE06", "HSEsol", "PBE0", "r²SCAN0", "r²SCANh"], "note": "Its relaxed structure has space group Cmcm."}, {"methods": ["LAK", "r²SCAN+D3", "r²SCAN+D4", "SCAN", "B3LYP", "HSE06", "HSEsol", "PBE0", "r²SCAN0", "r²SCANh"], "note": "Its formation energy is from bcc Nb (space group Im-3m) and antiferromagnetic δ-Mn (space group Im-3m, not its usual form)."}]}}